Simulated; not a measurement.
{"formula": "SrH2", "space_group": "Pnma", "property": "formation and cohesive energy", "units": {"formation energy": "eV per atom", "cohesive energy": "eV per atom"}, "notes": ["A measured enthalpy of formation is usually for about 298 K, and from the elements in their standard states. It includes zero-point motion and the heat that the compound and its elements take up from 0 K, which a calculated formation energy leaves out.", "The measured volume is a single paper's, mostly at room temperature, and other papers' can differ from it by 1 or 2%.", "The starting structure is a measured one, of the deuterated compound, from the Crystallography Open Database, with 12 atoms in the primitive cell.", "A method without structure_from relaxed the crystal itself. Its time sums all of its runs on this crystal, with any search of magnetic orders. A method with structure_from starts from that ground state, whose runs its time leaves out, and so does one with relaxed_again_from, which then relaxes the crystal by its own method. Runs on elements and free atoms, which many crystals share, are mostly left out too. Machines differ, so like runs' times can differ severalfold. K-points are counted before symmetry."], "measured": [{"quantity": "enthalpy of formation", "value": -0.623, "conditions": "at 298 K, taken here to be of the form with space group Pnma", "source": "quoted by Hisham and Benson, Journal of Physical and Chemical Reference Data, 1987"}, {"quantity": "cohesive energy", "value": 2.68, "conditions": "as an enthalpy, which we made from the first enthalpy of formation above and the elements' measured enthalpies of atomisation at 298 K", "source": "for the elements, McBride et al., NASA Glenn Coefficients for Calculating Thermodynamic Properties of Individual Species, 2002; Cox et al., CODATA Key Values for Thermodynamics, 1989", "remark": "Vibrations, and the free atoms' spin–orbit coupling, usually put such a value below the cohesive energy that is calculated without them, most of all with light or with heavy elements."}], "calculated": {"learned potentials": [{"method": "MACE-MPA-0 (a learned potential that was trained on PBE), at its own relaxed structure and not DFT's", "program": "UPET 0.3.1; MACE 0.3.16; ASE 3.30", "values": {"formation energy": -0.527}, "minus_measured": {"formation energy": 0.096}, "vCPU_hours": 0.23, "longest_run": "The learned potentials MACE-MPA-0, PET-MAD, PET-OMat and PET-OMATPES, relaxation in each (12 atoms): 29 s on 4 vCPUs (Intel Xeon)", "time_is_shared_with": ["PET-MAD", "PET-OMATPES", "PET-OMat"]}, {"method": "PET-MAD (a learned potential that was trained on r²SCAN), at its own relaxed structure and not DFT's", "program": "UPET 0.3.1; MACE 0.3.16; ASE 3.30", "values": {"formation energy": -0.674}, "minus_measured": {"formation energy": -0.051}, "vCPU_hours": 0.23, "longest_run": "The learned potentials MACE-MPA-0, PET-MAD, PET-OMat and PET-OMATPES, relaxation in each (12 atoms): 29 s on 4 vCPUs (Intel Xeon)", "time_is_shared_with": ["PET-OMATPES", "PET-OMat", "MACE-MPA-0"]}, {"method": "PET-OMat (a learned potential that was trained on PBE), at its own relaxed structure and not DFT's", "program": "UPET 0.3.1; MACE 0.3.16; ASE 3.30", "values": {"formation energy": -0.536}, "minus_measured": {"formation energy": 0.087}, "vCPU_hours": 0.23, "longest_run": "The learned potentials MACE-MPA-0, PET-MAD, PET-OMat and PET-OMATPES, relaxation in each (12 atoms): 29 s on 4 vCPUs (Intel Xeon)", "time_is_shared_with": ["PET-MAD", "PET-OMATPES", "MACE-MPA-0"]}, {"method": "PET-OMATPES (a learned potential that was trained on r²SCAN), at its own relaxed structure and not DFT's", "program": "UPET 0.3.1; MACE 0.3.16; ASE 3.30", "values": {"formation energy": -0.662}, "minus_measured": {"formation energy": -0.039}, "vCPU_hours": 0.23, "longest_run": "The learned potentials MACE-MPA-0, PET-MAD, PET-OMat and PET-OMATPES, relaxation in each (12 atoms): 29 s on 4 vCPUs (Intel Xeon)", "time_is_shared_with": ["PET-MAD", "PET-OMat", "MACE-MPA-0"]}], "the local density approximation": [{"method": "LDA", "program": "our DFT code", "notes": ["Its PAW files were made for PBE, and in tests two programs' LDA formation energies typically differed by 0.01 eV per atom, and by 0.02 in oxides."], "values": {"formation energy": -0.708}, "minus_measured": {"formation energy": -0.085}, "volume_above_measured_percent": -8.0, "vCPU_hours": 0.042, "longest_run": "Our DFT code, LDA single point with band energies (12 atoms, 60 k-points, bands at 88 k-points): 7 s on 4 vCPUs (Intel Xeon)"}], "GGAs": [{"method": "AM05", "program": "VASP 6.6.1", "notes": ["H₂ and N₂ may have been run in smaller boxes in this functional, which moves their energies by about 4 and 3 meV per atom."], "values": {"formation energy": -0.515}, "minus_measured": {"formation energy": 0.108}, "volume_above_measured_percent": -2.6}, {"method": "BLYP", "program": "our DFT code", "values": {"formation energy": -0.593}, "minus_measured": {"formation energy": 0.03}, "volume_above_measured_percent": 3.6, "vCPU_hours": 0.057, "longest_run": "Our DFT code, BLYP single point with band energies (12 atoms, 54 k-points, bands at 88 k-points): 8 s on 4 vCPUs (Intel Xeon)"}, {"method": "PBE", "program": "VASP 6.6.1", "values": {"formation energy": -0.541}, "minus_measured": {"formation energy": 0.082}, "volume_above_measured_percent": 0.1}, {"method": "PBE", "program": "our DFT code", "values": {"formation energy": -0.542}, "minus_measured": {"formation energy": 0.081}, "volume_above_measured_percent": 0.0, "vCPU_hours": 0.047, "longest_run": "Our DFT code, PBE single point (12 atoms, 54 k-points, spin-polarised): 7 s on 4 vCPUs (Intel Xeon)"}, {"method": "PBEsol", "program": "our DFT code", "values": {"formation energy": -0.598}, "minus_measured": {"formation energy": 0.025}, "volume_above_measured_percent": -4.5, "vCPU_hours": 0.044, "longest_run": "Our DFT code, PBEsol single point with band energies (12 atoms, 48 k-points, bands at 88 k-points): 7 s on 4 vCPUs (Intel Xeon)"}, {"method": "PBEsol", "program": "VASP 6.6.1", "values": {"formation energy": -0.598}, "minus_measured": {"formation energy": 0.025}, "volume_above_measured_percent": -4.5}, {"method": "revPBE", "program": "our DFT code", "values": {"formation energy": -0.468}, "minus_measured": {"formation energy": 0.155}, "volume_above_measured_percent": 3.4, "vCPU_hours": 0.054, "longest_run": "Our DFT code, revPBE single point with band energies (12 atoms, 54 k-points, bands at 88 k-points): 8 s on 4 vCPUs (Intel Xeon)", "notes_on_the_results": {"notes": ["Its formation energy is from fcc Sr (space group Fm-3m, ferromagnetic in revPBE, unlike the real metal) and H₂ molecules."]}}, {"method": "RPBE", "program": "our DFT code", "notes": ["Its formation energy is from fcc Sr (space group Fm-3m, ferromagnetic in RPBE, unlike the real metal) and H₂ molecules."], "values": {"formation energy": -0.463}, "minus_measured": {"formation energy": 0.16}, "volume_above_measured_percent": 4.6, "vCPU_hours": 0.056, "longest_run": "Our DFT code, RPBE single point with band energies (12 atoms, 54 k-points, bands at 88 k-points): 8 s on 4 vCPUs (Intel Xeon)"}], "GGAs with dispersion forces": [{"method": "BEEF-vdW", "program": "VASP 6.6.1", "values": {"formation energy": -0.575}, "minus_measured": {"formation energy": 0.048}, "volume_above_measured_percent": 2.9}, {"method": "optB86b-vdW", "program": "VASP 6.6.1", "values": {"formation energy": -0.645}, "minus_measured": {"formation energy": -0.022}, "volume_above_measured_percent": -2.3}, {"method": "optB88-vdW", "program": "VASP 6.6.1", "values": {"formation energy": -0.68}, "minus_measured": {"formation energy": -0.057}, "volume_above_measured_percent": -1.8}, {"method": "PBE+D3", "program": "our DFT code", "values": {"formation energy": -0.617}, "minus_measured": {"formation energy": 0.006}, "volume_above_measured_percent": -4.0, "vCPU_hours": 0.047, "longest_run": "Our DFT code, PBE+D3 single point (12 atoms, 224 k-points): 7 s on 4 vCPUs (Intel Xeon)"}, {"method": "rev-vdW-DF2", "program": "VASP 6.6.1", "values": {"formation energy": -0.63}, "minus_measured": {"formation energy": -0.007}, "volume_above_measured_percent": -2.1}, {"method": "revPBE+D3", "program": "our DFT code", "values": {"formation energy": -0.611}, "minus_measured": {"formation energy": 0.012}, "volume_above_measured_percent": -4.1, "vCPU_hours": 0.048, "longest_run": "Our DFT code, revPBE+D3 single point with band energies (12 atoms, 48 k-points, bands at 88 k-points): 8 s on 4 vCPUs (Intel Xeon)"}, {"method": "rVV10", "program": "VASP 6.6.1", "values": {"formation energy": -0.633}, "minus_measured": {"formation energy": -0.01}, "volume_above_measured_percent": -0.8}, {"method": "vdW-DF-cx", "program": "VASP 6.6.1", "values": {"formation energy": -0.624}, "minus_measured": {"formation energy": -0.001}, "volume_above_measured_percent": -3.0}, {"method": "vdW-DF2", "program": "VASP 6.6.1", "values": {"formation energy": -0.706}, "minus_measured": {"formation energy": -0.083}, "volume_above_measured_percent": 3.8}, {"method": "vdW-DF3-opt2", "program": "VASP 6.6.1", "values": {"formation energy": -0.65}, "minus_measured": {"formation energy": -0.027}, "volume_above_measured_percent": -2.9}, {"method": "BEEF-vdW, with its ensemble's spread", "program": "VASP 6.6.1", "relaxed_again_from": "r²SCAN", "uncertainty_of_the_calculation": {"formation energy": 0.16}, "values": {"formation energy": -0.575}, "minus_measured": {"formation energy": 0.048}}], "meta-GGAs": [{"method": "LAK", "program": "VASP 6.6.1", "values": {"formation energy": -0.669}, "minus_measured": {"formation energy": -0.046}, "volume_above_measured_percent": 1.8}, {"method": "MS2", "program": "VASP 6.6.1", "values": {"formation energy": -0.658}, "minus_measured": {"formation energy": -0.035}, "volume_above_measured_percent": -1.4}, {"method": "OFR2", "program": "VASP 6.6.1", "notes": ["In our tests this functional took one or more elements, which it isn't run on, to energies that seem too low by over 0.1 eV per atom. A compound could do the same."], "values": {"formation energy": -0.624}, "minus_measured": {"formation energy": -0.001}, "volume_above_measured_percent": -3.2}, {"method": "revTPSS", "program": "VASP 6.6.1", "notes": ["In our tests this functional took one or more elements, which it isn't run on, to energies that seem too low by over 0.1 eV per atom. A compound could do the same."], "values": {"formation energy": -0.658}, "minus_measured": {"formation energy": -0.035}, "volume_above_measured_percent": -1.9}, {"method": "r²SCAN", "program": "our DFT code", "notes": ["Its formation energy is from fcc Sr (space group Fm-3m, ferromagnetic in r²SCAN, unlike the real metal; the moments lower it by about 8 meV per atom) and H₂ molecules."], "values": {"formation energy": -0.661, "cohesive energy": 2.82}, "minus_measured": {"formation energy": -0.038, "cohesive energy": 0.14}, "volume_above_measured_percent": -0.6, "vCPU_hours": 0.056, "longest_run": "Our DFT code, r²SCAN single point with band energies (12 atoms, 54 k-points, bands at 88 k-points): 9 s on 4 vCPUs (AMD EPYC)"}, {"method": "r²SCAN", "program": "VASP 6.6.1", "notes": ["Its formation energy is from fcc Sr (space group Fm-3m, ferromagnetic in r²SCAN, unlike the real metal; the moments lower it by about 8 meV per atom) and H₂ molecules."], "values": {"formation energy": -0.664, "cohesive energy": 2.82}, "minus_measured": {"formation energy": -0.041, "cohesive energy": 0.14}, "volume_above_measured_percent": -0.7}, {"method": "r²SCAN", "program": "ABINIT 10.8.3", "notes": ["Its formation energy is from fcc Sr (space group Fm-3m, ferromagnetic in r²SCAN, unlike the real metal; the moments lower it by about 8 meV per atom) and H₂ molecules."], "values": {"formation energy": -0.664}, "minus_measured": {"formation energy": -0.041}, "volume_above_measured_percent": -0.7}, {"method": "r²SCAN+D3", "program": "our DFT code", "notes": ["Its formation energy is from fcc Sr (space group Fm-3m, ferromagnetic in r²SCAN+D3, unlike the real metal; the moments lower it by about 8 meV per atom) and H₂ molecules."], "values": {"formation energy": -0.698}, "minus_measured": {"formation energy": -0.075}, "volume_above_measured_percent": -2.5, "vCPU_hours": 0.056, "longest_run": "Our DFT code, r²SCAN+D3 single point with band energies (12 atoms, 54 k-points, bands at 88 k-points): 9 s on 4 vCPUs (Intel Xeon)"}, {"method": "r²SCAN+D4", "program": "our DFT code", "notes": ["Its formation energy is from fcc Sr (space group Fm-3m, ferromagnetic in r²SCAN+D4, unlike the real metal; the moments lower it by about 8 meV per atom) and H₂ molecules."], "values": {"formation energy": -0.709}, "minus_measured": {"formation energy": -0.086}, "volume_above_measured_percent": -2.4, "vCPU_hours": 0.054, "longest_run": "Our DFT code, r²SCAN+D4 single point with band energies (12 atoms, 54 k-points, bands at 88 k-points): 9 s on 4 vCPUs (Intel Xeon)"}, {"method": "r²SCAN+rVV10", "program": "our DFT code", "values": {"formation energy": -0.687, "cohesive energy": 2.89}, "minus_measured": {"formation energy": -0.064, "cohesive energy": 0.21}, "volume_above_measured_percent": -2.0, "vCPU_hours": 0.066, "longest_run": "Our DFT code, r²SCAN+rVV10 relaxation (12 atoms, 54 k-points, 5 steps): 8 s on 4 vCPUs (Intel Xeon)", "notes_on_the_results": {"notes": ["Its formation energy is from fcc Sr (space group Fm-3m, ferromagnetic in r²SCAN+rVV10, unlike the real metal; the moments lower it by about 8 meV per atom) and H₂ molecules."]}}, {"method": "SCAN", "program": "VASP 6.6.1", "notes": ["Its formation energy is from fcc Sr (space group Fm-3m, ferromagnetic in SCAN, unlike the real metal) and H₂ molecules."], "values": {"formation energy": -0.654}, "minus_measured": {"formation energy": -0.031}, "volume_above_measured_percent": -2.6}], "hybrid functionals": [{"method": "B3LYP", "program": "our DFT code", "values": {"formation energy": -0.669}, "minus_measured": {"formation energy": -0.046}, "volume_above_measured_percent": 2.0, "vCPU_hours": 0.21, "longest_run": "Our DFT code, B3LYP relaxation (12 atoms, 24 k-points, 5 steps): 16 s on 16 vCPUs (AMD EPYC)"}, {"method": "HSE06", "program": "our DFT code", "values": {"formation energy": -0.598}, "minus_measured": {"formation energy": 0.025}, "volume_above_measured_percent": -0.7, "vCPU_hours": 0.21, "longest_run": "Our DFT code, HSE06 single point with band energies (12 atoms, 45 k-points, bands at 4 k-points): 17 s on 16 vCPUs (AMD EPYC)", "notes_on_the_results": {"notes": ["Its formation energy is from fcc Sr (space group Fm-3m, ferromagnetic in the lowest state that our search found in HSE06, unlike the real metal; the moments lower it by about 5 meV per atom) and H₂ molecules."]}}, {"method": "HSE06", "program": "VASP 6.6.1", "values": {"formation energy": -0.6}, "minus_measured": {"formation energy": 0.023}, "volume_above_measured_percent": -0.7}, {"method": "HSE06+D3", "program": "our DFT code", "values": {"formation energy": -0.688}, "minus_measured": {"formation energy": -0.065}, "volume_above_measured_percent": -6.2, "vCPU_hours": 0.17, "longest_run": "Our DFT code, HSE06+D3 relaxation (12 atoms, 24 k-points, 5 steps): 15 s on 16 vCPUs (Intel Xeon)", "notes_on_the_results": {"notes": ["Its formation energy is from fcc Sr (space group Fm-3m, ferromagnetic in the lowest state that our search found in HSE06+D3, unlike the real metal; the moments lower it by about 5 meV per atom) and H₂ molecules."]}}, {"method": "HSEsol", "program": "our DFT code", "values": {"formation energy": -0.651}, "minus_measured": {"formation energy": -0.028}, "volume_above_measured_percent": -4.0, "vCPU_hours": 0.66, "longest_run": "Our DFT code, HSEsol relaxation (12 atoms, 24 k-points, 6 steps): 1.8 min on 16 vCPUs (AMD EPYC)", "notes_on_the_results": {"notes": ["Its formation energy is from fcc Sr (space group Fm-3m, ferromagnetic in the lowest state that our search found in HSEsol, unlike the real metal) and H₂ molecules."]}}, {"method": "PBE0", "program": "our DFT code", "values": {"formation energy": -0.617}, "minus_measured": {"formation energy": 0.006}, "volume_above_measured_percent": -0.8, "vCPU_hours": 0.2, "longest_run": "Our DFT code, PBE0 relaxation (12 atoms, 24 k-points, 4 steps): 15 s on 16 vCPUs (AMD EPYC)"}, {"method": "r²SCAN0", "program": "our DFT code", "values": {"formation energy": -0.688}, "minus_measured": {"formation energy": -0.065}, "volume_above_measured_percent": -1.0, "vCPU_hours": 0.19, "longest_run": "Our DFT code, r²SCAN0 relaxation (12 atoms, 24 k-points, 4 steps): 18 s on 16 vCPUs (Intel Xeon)", "notes_on_the_results": {"notes": ["Its formation energy is from fcc Sr (space group Fm-3m, ferromagnetic in the lowest state that our search found in r²SCAN0, unlike the real metal) and H₂ molecules."]}}, {"method": "r²SCANh", "program": "our DFT code", "values": {"formation energy": -0.672}, "minus_measured": {"formation energy": -0.049}, "volume_above_measured_percent": -0.6, "vCPU_hours": 0.16, "longest_run": "Our DFT code, r²SCANh single point with band energies (12 atoms, 45 k-points, bands at 4 k-points): 12 s on 16 vCPUs (AMD EPYC)", "notes_on_the_results": {"notes": ["Its formation energy is from fcc Sr (space group Fm-3m, ferromagnetic in the lowest state that our search found in r²SCANh, unlike the real metal; the moments lower it by about 15 meV per atom) and H₂ molecules."]}}], "the RPA": [{"method": "RPA", "program": "VASP 6.6.1", "structure_from": "r²SCAN", "uncertainty_of_the_calculation": {"formation energy": 0.03, "cohesive energy": 0.05}, "notes": ["The RPA's orbitals, r²SCAN's and not PBEsol's, were chosen here partly because they matched measured energies and volumes slightly better, in tests that may have included this crystal."], "values": {"formation energy": -0.65, "cohesive energy": 2.71}, "minus_measured": {"formation energy": -0.03, "cohesive energy": 0.03}}], "quantum Monte Carlo and coupled clusters": [{"method": "AFQMC", "program": "Our DFT code; VASP 6.6.1", "structure_from": "r²SCAN", "uncertainty_of_the_calculation": {"cohesive energy": 0.07}, "notes": ["Our DFT code calculated the energy by auxiliary-field quantum Monte Carlo (AFQMC) for the structure that r²SCAN relaxed, in a supercell of 24 atoms at one k-point, with a basis made from PBEsol's orbitals. VASP carried it to the infinite crystal by the random-phase approximation (RPA) on Hartree–Fock orbitals."], "values": {"cohesive energy": 2.75}, "minus_measured": {"cohesive energy": 0.07}}, {"method": "diffusion Monte Carlo", "program": "QMCPACK 4.4.0; Quantum ESPRESSO 7.5", "structure_from": "r²SCAN", "uncertainty_of_the_calculation": {"cohesive energy": 0.07}, "values": {"cohesive energy": 2.8}, "minus_measured": {"cohesive energy": 0.12}}]}, "without_a_value": [{"methods": ["r²SCAN-L in VASP"], "why": "Our set-up doesn't run it."}]}